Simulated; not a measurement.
{"formula": "AgAsSe2", "space_group": "R-3m", "property": "cell", "units": {"volume": "Å³ per atom", "a": "Å", "c": "Å"}, "notes": ["The measured volume is a single paper's, mostly at room temperature, and other papers' can differ from it by 1 or 2%.", "A calculated cell leaves out zero-point and thermal expansion, unless its method names them.", "The starting structure is a measured one from the Crystallography Open Database, with 4 atoms in the primitive cell.", "A method without structure_from relaxed the crystal itself. Its time sums all of its runs on this crystal, with any search of magnetic orders. A method with structure_from starts from that ground state, whose runs its time leaves out, and so does one with relaxed_again_from, which then relaxes the crystal by its own method. Runs on elements and free atoms, which many crystals share, are mostly left out too. Machines differ, so like runs' times can differ severalfold. K-points are counted before symmetry."], "measured": [{"quantity": "volume", "value": 22.54, "conditions": "at an unlisted temperature", "source": "Izvestiya Vysshikh Uchebnykh Zavedenii, Khimiya i Khimicheskaya Tekhnologiya 28, 7, 1985; COD 1509200"}, {"quantity": "a", "value": 3.915, "conditions": "at an unlisted temperature", "source": "Izvestiya Vysshikh Uchebnykh Zavedenii, Khimiya i Khimicheskaya Tekhnologiya 28, 7, 1985; COD 1509200"}, {"quantity": "c", "value": 20.376, "conditions": "at an unlisted temperature", "source": "Izvestiya Vysshikh Uchebnykh Zavedenii, Khimiya i Khimicheskaya Tekhnologiya 28, 7, 1985; COD 1509200"}], "calculated": {"the local density approximation": [{"method": "LDA", "program": "our DFT code", "values": {"volume": 19.97, "a": 3.84, "c": 18.763}, "minus_measured": {"volume": -2.57, "a": -0.075, "c": -1.613}, "volume_above_measured_percent": -11.4, "vCPU_hours": 0.12, "longest_run": "Our DFT code, LDA single point with band energies (4 atoms, 500 k-points, bands at 970 k-points): 23 s on 4 vCPUs (Intel Xeon)"}], "GGAs": [{"method": "AM05", "program": "VASP 6.6.1", "values": {"volume": 20.63, "a": 3.866, "c": 19.126}, "minus_measured": {"volume": -1.91, "a": -0.049, "c": -1.25}, "volume_above_measured_percent": -8.5}, {"method": "BLYP", "program": "our DFT code", "values": {"volume": 23.68, "a": 4.02, "c": 20.3}, "minus_measured": {"volume": 1.14, "a": 0.105, "c": -0.076}, "volume_above_measured_percent": 5.1, "vCPU_hours": 0.16, "longest_run": "Our DFT code, BLYP single point with band energies (4 atoms, 500 k-points, bands at 838 k-points): 35 s on 4 vCPUs (Intel Xeon)"}, {"method": "PBE", "program": "VASP 6.6.1", "values": {"volume": 21.85, "a": 3.923, "c": 19.669}, "minus_measured": {"volume": -0.69, "a": 0.008, "c": -0.707}, "volume_above_measured_percent": -3.1}, {"method": "PBE", "program": "our DFT code", "values": {"volume": 21.83, "a": 3.921, "c": 19.667}, "minus_measured": {"volume": -0.71, "a": 0.006, "c": -0.709}, "volume_above_measured_percent": -3.2, "vCPU_hours": 0.11, "longest_run": "Our DFT code, PBE single point with band energies (4 atoms, 500 k-points, bands at 838 k-points): 20 s on 4 vCPUs (Intel Xeon)"}, {"method": "PBEsol", "program": "our DFT code", "values": {"volume": 20.55, "a": 3.865, "c": 19.063}, "minus_measured": {"volume": -1.99, "a": -0.05, "c": -1.313}, "volume_above_measured_percent": -8.8, "vCPU_hours": 0.16, "longest_run": "Our DFT code, PBEsol single point with band energies (4 atoms, 500 k-points, bands at 838 k-points): 32 s on 4 vCPUs (Intel Xeon)"}, {"method": "PBEsol", "program": "VASP 6.6.1", "values": {"volume": 20.57, "a": 3.868, "c": 19.052}, "minus_measured": {"volume": -1.97, "a": -0.047, "c": -1.324}, "volume_above_measured_percent": -8.7}, {"method": "revPBE", "program": "our DFT code", "values": {"volume": 22.43, "a": 3.944, "c": 19.979}, "minus_measured": {"volume": -0.11, "a": 0.029, "c": -0.397}, "volume_above_measured_percent": -0.5, "vCPU_hours": 0.29, "longest_run": "Our DFT code, revPBE relaxation (4 atoms, 2,704 k-points, 4 steps): 49 s on 16 vCPUs (Intel Xeon)"}, {"method": "RPBE", "program": "our DFT code", "values": {"volume": 22.68, "a": 3.953, "c": 20.108}, "minus_measured": {"volume": 0.14, "a": 0.038, "c": -0.268}, "volume_above_measured_percent": 0.6, "vCPU_hours": 0.19, "longest_run": "Our DFT code, RPBE single point with band energies (4 atoms, 500 k-points, bands at 838 k-points): 38 s on 4 vCPUs (Intel Xeon)"}], "GGAs with dispersion forces": [{"method": "BEEF-vdW", "program": "VASP 6.6.1", "values": {"volume": 22.67, "a": 3.955, "c": 20.083}, "minus_measured": {"volume": 0.13, "a": 0.04, "c": -0.293}, "volume_above_measured_percent": 0.6}, {"method": "optB86b-vdW", "program": "VASP 6.6.1", "values": {"volume": 21.33, "a": 3.903, "c": 19.399}, "minus_measured": {"volume": -1.21, "a": -0.012, "c": -0.977}, "volume_above_measured_percent": -5.4}, {"method": "optB88-vdW", "program": "VASP 6.6.1", "values": {"volume": 21.91, "a": 3.933, "c": 19.623}, "minus_measured": {"volume": -0.63, "a": 0.018, "c": -0.753}, "volume_above_measured_percent": -2.8}, {"method": "PBE+D3", "program": "our DFT code", "values": {"volume": 20.81, "a": 3.87, "c": 19.253}, "minus_measured": {"volume": -1.73, "a": -0.045, "c": -1.123}, "volume_above_measured_percent": -7.7, "vCPU_hours": 0.18, "longest_run": "Our DFT code, PBE+D3 single point with band energies (4 atoms, 500 k-points, bands at 838 k-points): 29 s on 4 vCPUs (Intel Xeon)"}, {"method": "rev-vdW-DF2", "program": "VASP 6.6.1", "values": {"volume": 21.42, "a": 3.909, "c": 19.425}, "minus_measured": {"volume": -1.12, "a": -0.006, "c": -0.951}, "volume_above_measured_percent": -5.0}, {"method": "revPBE+D3", "program": "our DFT code", "values": {"volume": 20.38, "a": 3.842, "c": 19.133}, "minus_measured": {"volume": -2.16, "a": -0.073, "c": -1.243}, "volume_above_measured_percent": -9.6, "vCPU_hours": 0.19, "longest_run": "Our DFT code, revPBE+D3 single point with band energies (4 atoms, 500 k-points, bands at 970 k-points): 32 s on 4 vCPUs (Intel Xeon)"}, {"method": "rVV10", "program": "VASP 6.6.1", "values": {"volume": 22.59, "a": 3.974, "c": 19.825}, "minus_measured": {"volume": 0.05, "a": 0.059, "c": -0.551}, "volume_above_measured_percent": 0.2}, {"method": "vdW-DF-cx", "program": "VASP 6.6.1", "values": {"volume": 20.89, "a": 3.882, "c": 19.203}, "minus_measured": {"volume": -1.65, "a": -0.033, "c": -1.173}, "volume_above_measured_percent": -7.3}, {"method": "vdW-DF2", "program": "VASP 6.6.1", "values": {"volume": 24.73, "a": 4.078, "c": 20.603}, "minus_measured": {"volume": 2.19, "a": 0.163, "c": 0.227}, "volume_above_measured_percent": 9.7}, {"method": "vdW-DF3-opt2", "program": "VASP 6.6.1", "values": {"volume": 21.3, "a": 3.904, "c": 19.364}, "minus_measured": {"volume": -1.24, "a": -0.011, "c": -1.012}, "volume_above_measured_percent": -5.5}], "meta-GGAs": [{"method": "LAK", "program": "VASP 6.6.1", "values": {"volume": 23.1, "a": 3.965, "c": 20.364}, "minus_measured": {"volume": 0.56, "a": 0.05, "c": -0.012}, "volume_above_measured_percent": 2.5}, {"method": "MS2", "program": "VASP 6.6.1", "values": {"volume": 20.81, "a": 3.868, "c": 19.269}, "minus_measured": {"volume": -1.73, "a": -0.047, "c": -1.107}, "volume_above_measured_percent": -7.7}, {"method": "OFR2", "program": "VASP 6.6.1", "values": {"volume": 20.79, "a": 3.868, "c": 19.255}, "minus_measured": {"volume": -1.75, "a": -0.047, "c": -1.121}, "volume_above_measured_percent": -7.7}, {"method": "revTPSS", "program": "VASP 6.6.1", "values": {"volume": 21.02, "a": 3.88, "c": 19.348}, "minus_measured": {"volume": -1.52, "a": -0.035, "c": -1.028}, "volume_above_measured_percent": -6.8}, {"method": "r²SCAN", "program": "our DFT code", "values": {"volume": 21.45, "a": 3.892, "c": 19.619}, "minus_measured": {"volume": -1.09, "a": -0.023, "c": -0.757}, "volume_above_measured_percent": -4.8, "vCPU_hours": 0.08, "longest_run": "Our DFT code, r²SCAN relaxation (4 atoms, 256 k-points, 5 steps): 17 s on 4 vCPUs (Intel Xeon)"}, {"method": "r²SCAN", "program": "VASP 6.6.1", "values": {"volume": 21.44, "a": 3.891, "c": 19.621}, "minus_measured": {"volume": -1.1, "a": -0.024, "c": -0.755}, "volume_above_measured_percent": -4.9}, {"method": "r²SCAN", "program": "ABINIT 10.8.3", "values": {"volume": 21.41, "a": 3.891, "c": 19.602}, "minus_measured": {"volume": -1.13, "a": -0.024, "c": -0.774}, "volume_above_measured_percent": -5.0}, {"method": "r²SCAN+D3", "program": "our DFT code", "values": {"volume": 21.01, "a": 3.87, "c": 19.437}, "minus_measured": {"volume": -1.53, "a": -0.045, "c": -0.939}, "volume_above_measured_percent": -6.8, "vCPU_hours": 0.08, "longest_run": "Our DFT code, r²SCAN+D3 relaxation (4 atoms, 256 k-points, 5 steps): 17 s on 4 vCPUs (Intel Xeon)"}, {"method": "r²SCAN+D4", "program": "our DFT code", "values": {"volume": 21.13, "a": 3.876, "c": 19.488}, "minus_measured": {"volume": -1.41, "a": -0.039, "c": -0.888}, "volume_above_measured_percent": -6.2, "vCPU_hours": 0.072, "longest_run": "Our DFT code, r²SCAN+D4 single point (4 atoms, 108 k-points, spin-polarised): 9 s on 4 vCPUs (Intel Xeon)"}, {"method": "r²SCAN+rVV10", "program": "our DFT code", "values": {"volume": 21.1, "a": 3.877, "c": 19.455}, "minus_measured": {"volume": -1.44, "a": -0.038, "c": -0.921}, "volume_above_measured_percent": -6.4, "vCPU_hours": 0.1, "longest_run": "Our DFT code, r²SCAN+rVV10 relaxation (4 atoms, 256 k-points, 5 steps): 28 s on 4 vCPUs (Intel Xeon)"}, {"method": "r²SCAN-L", "program": "VASP 6.6.1", "values": {"volume": 21.78, "a": 3.908, "c": 19.759}, "minus_measured": {"volume": -0.76, "a": -0.007, "c": -0.617}, "volume_above_measured_percent": -3.4}, {"method": "SCAN", "program": "VASP 6.6.1", "values": {"volume": 21.24, "a": 3.885, "c": 19.506}, "minus_measured": {"volume": -1.3, "a": -0.03, "c": -0.87}, "volume_above_measured_percent": -5.8}], "hybrid functionals": [{"method": "B3LYP", "program": "our DFT code", "values": {"volume": 23.05, "a": 3.969, "c": 20.274}, "minus_measured": {"volume": 0.51, "a": 0.054, "c": -0.102}, "volume_above_measured_percent": 2.3, "vCPU_hours": 1.0, "longest_run": "Our DFT code, B3LYP relaxation (4 atoms, 108 k-points, 7 steps): 69 s on 16 vCPUs (Intel Xeon)"}, {"method": "HSE06", "program": "our DFT code", "values": {"volume": 21.48, "a": 3.882, "c": 19.743}, "minus_measured": {"volume": -1.06, "a": -0.033, "c": -0.633}, "volume_above_measured_percent": -4.7, "vCPU_hours": 0.93, "longest_run": "Our DFT code, HSE06 single point with band energies (4 atoms, 196 k-points, bands at 6 k-points): 49 s on 16 vCPUs (AMD EPYC)"}, {"method": "HSE06", "program": "VASP 6.6.1", "values": {"volume": 21.43, "a": 3.874, "c": 19.785}, "minus_measured": {"volume": -1.11, "a": -0.041, "c": -0.591}, "volume_above_measured_percent": -4.9}, {"method": "HSE06+D3", "program": "our DFT code", "values": {"volume": 20.33, "a": 3.825, "c": 19.255}, "minus_measured": {"volume": -2.21, "a": -0.09, "c": -1.121}, "volume_above_measured_percent": -9.8, "vCPU_hours": 1.2, "longest_run": "Our DFT code, HSE06+D3 relaxation (4 atoms, 108 k-points, 5 steps): 67 s on 16 vCPUs (AMD EPYC)"}, {"method": "HSEsol", "program": "our DFT code", "values": {"volume": 20.67, "a": 3.848, "c": 19.339}, "minus_measured": {"volume": -1.87, "a": -0.067, "c": -1.037}, "volume_above_measured_percent": -8.3, "vCPU_hours": 1.6, "longest_run": "Our DFT code, HSEsol relaxation (4 atoms, 108 k-points, 5 steps): 2.8 min on 16 vCPUs (Intel Xeon)"}, {"method": "PBE0", "program": "our DFT code", "values": {"volume": 21.49, "a": 3.881, "c": 19.767}, "minus_measured": {"volume": -1.05, "a": -0.034, "c": -0.609}, "volume_above_measured_percent": -4.6, "vCPU_hours": 1.4, "longest_run": "Our DFT code, PBE0 single point (4 atoms, 108 k-points, spin-polarised): 76 s on 16 vCPUs (Intel Xeon)"}, {"method": "r²SCAN0", "program": "our DFT code", "values": {"volume": 21.35, "a": 3.87, "c": 19.752}, "minus_measured": {"volume": -1.19, "a": -0.045, "c": -0.624}, "volume_above_measured_percent": -5.3, "vCPU_hours": 1.0, "longest_run": "Our DFT code, r²SCAN0 relaxation (4 atoms, 108 k-points, 5 steps): 60 s on 16 vCPUs (AMD EPYC)"}, {"method": "r²SCANh", "program": "our DFT code", "values": {"volume": 21.42, "a": 3.888, "c": 19.639}, "minus_measured": {"volume": -1.12, "a": -0.027, "c": -0.737}, "volume_above_measured_percent": -5.0, "vCPU_hours": 0.84, "longest_run": "Our DFT code, r²SCANh relaxation (4 atoms, 108 k-points, 4 steps): 44 s on 16 vCPUs (AMD EPYC)"}]}}